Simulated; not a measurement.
{"formula": "YH2", "space_group": "Fm-3m", "property": "cell", "units": {"volume": "Å³ per atom", "a": "Å"}, "notes": ["The measured volume is a single paper's, mostly at room temperature, and other papers' can differ from it by 1 or 2%.", "A calculated cell leaves out zero-point and thermal expansion, unless its method names them.", "The starting structure is a measured one from the Crystallography Open Database, with 3 atoms in the primitive cell.", "A method without structure_from relaxed the crystal itself. Its time sums all of its runs on this crystal, with any search of magnetic orders. A method with structure_from starts from that ground state, whose runs its time leaves out, and so does one with relaxed_again_from, which then relaxes the crystal by its own method. Runs on elements and free atoms, which many crystals share, are mostly left out too. Machines differ, so like runs' times can differ severalfold. K-points are counted before symmetry."], "measured": [{"quantity": "volume", "value": 11.71, "conditions": "at an unlisted temperature", "source": "Wyckoff, Crystal Structures, volume 1, 1963; COD 9009050"}, {"quantity": "a", "value": 5.199, "conditions": "at an unlisted temperature", "source": "Wyckoff, Crystal Structures, volume 1, 1963; COD 9009050"}], "calculated": {"learned potentials": [{"method": "MACE-MPA-0 (a learned potential that was trained on PBE), at its own relaxed structure and not DFT's", "program": "UPET 0.3.1; MACE 0.3.16; ASE 3.30", "calculation": "a look by learned potentials", "values": {"volume": 11.86}, "minus_measured": {"volume": 0.15}, "vCPU_hours": 0.36, "longest_run": "The learned potentials MACE-MPA-0, PET-MAD, PET-OMat and PET-OMATPES, relaxation in each (31 atoms): 44 s on 4 vCPUs (Intel Xeon)", "time_is_shared_with": ["PET-MAD", "PET-OMATPES", "PET-OMat"]}, {"method": "PET-MAD (a learned potential that was trained on r²SCAN), at its own relaxed structure and not DFT's", "program": "UPET 0.3.1; MACE 0.3.16; ASE 3.30", "calculation": "a look by learned potentials", "values": {"volume": 11.81}, "minus_measured": {"volume": 0.1}, "vCPU_hours": 0.36, "longest_run": "The learned potentials MACE-MPA-0, PET-MAD, PET-OMat and PET-OMATPES, relaxation in each (31 atoms): 44 s on 4 vCPUs (Intel Xeon)", "time_is_shared_with": ["PET-OMATPES", "PET-OMat", "MACE-MPA-0"]}, {"method": "PET-OMat (a learned potential that was trained on PBE), at its own relaxed structure and not DFT's", "program": "UPET 0.3.1; MACE 0.3.16; ASE 3.30", "calculation": "a look by learned potentials", "values": {"volume": 11.76}, "minus_measured": {"volume": 0.05}, "vCPU_hours": 0.36, "longest_run": "The learned potentials MACE-MPA-0, PET-MAD, PET-OMat and PET-OMATPES, relaxation in each (31 atoms): 44 s on 4 vCPUs (Intel Xeon)", "time_is_shared_with": ["PET-MAD", "PET-OMATPES", "MACE-MPA-0"]}, {"method": "PET-OMATPES (a learned potential that was trained on r²SCAN), at its own relaxed structure and not DFT's", "program": "UPET 0.3.1; MACE 0.3.16; ASE 3.30", "calculation": "a look by learned potentials", "values": {"volume": 11.74}, "minus_measured": {"volume": 0.03}, "vCPU_hours": 0.36, "longest_run": "The learned potentials MACE-MPA-0, PET-MAD, PET-OMat and PET-OMATPES, relaxation in each (31 atoms): 44 s on 4 vCPUs (Intel Xeon)", "time_is_shared_with": ["PET-MAD", "PET-OMat", "MACE-MPA-0"]}], "the local density approximation": [{"method": "LDA", "program": "our DFT code", "values": {"volume": 11.15, "a": 5.114}, "minus_measured": {"volume": -0.56, "a": -0.085}, "volume_above_measured_percent": -4.8, "vCPU_hours": 0.053, "longest_run": "Our DFT code, LDA relaxation (3 atoms, 18×18×18 k-mesh, 4 steps): 7 s on 4 vCPUs (Intel Xeon)"}], "GGAs": [{"method": "BLYP", "program": "our DFT code", "values": {"volume": 12.1, "a": 5.256}, "minus_measured": {"volume": 0.39, "a": 0.057}, "volume_above_measured_percent": 3.3, "vCPU_hours": 0.057, "longest_run": "Our DFT code, BLYP single point (3 atoms, 6×6×6 k-mesh, spin-polarised): 7 s on 4 vCPUs (Intel Xeon)"}, {"method": "PBE", "program": "VASP 6.6.1", "values": {"volume": 11.76, "a": 5.206}, "minus_measured": {"volume": 0.05, "a": 0.007}, "volume_above_measured_percent": 0.4}, {"method": "PBE", "program": "our DFT code", "values": {"volume": 11.76, "a": 5.206}, "minus_measured": {"volume": 0.05, "a": 0.007}, "volume_above_measured_percent": 0.4, "vCPU_hours": 0.056, "longest_run": "Our DFT code, PBE relaxation (3 atoms, 18×18×18 k-mesh, 5 steps): 8 s on 4 vCPUs (Intel Xeon)"}, {"method": "PBEsol", "program": "our DFT code", "values": {"volume": 11.4, "a": 5.153}, "minus_measured": {"volume": -0.31, "a": -0.046}, "volume_above_measured_percent": -2.7, "vCPU_hours": 0.054, "longest_run": "Our DFT code, PBEsol relaxation (3 atoms, 18×18×18 k-mesh, 5 steps): 7 s on 4 vCPUs (AMD EPYC)"}, {"method": "PBEsol", "program": "VASP 6.6.1", "values": {"volume": 11.41, "a": 5.154}, "minus_measured": {"volume": -0.3, "a": -0.045}, "volume_above_measured_percent": -2.6}, {"method": "revPBE", "program": "our DFT code", "values": {"volume": 11.96, "a": 5.235}, "minus_measured": {"volume": 0.25, "a": 0.036}, "volume_above_measured_percent": 2.1, "vCPU_hours": 0.058, "longest_run": "Our DFT code, revPBE relaxation (3 atoms, 18×18×18 k-mesh, 5 steps): 9 s on 4 vCPUs (AMD EPYC)"}, {"method": "RPBE", "program": "our DFT code", "values": {"volume": 12.03, "a": 5.246}, "minus_measured": {"volume": 0.32, "a": 0.047}, "volume_above_measured_percent": 2.8, "vCPU_hours": 0.06, "longest_run": "Our DFT code, RPBE single point (3 atoms, 6×6×6 k-mesh, spin-polarised): 7 s on 4 vCPUs (Intel Xeon)"}], "GGAs with dispersion forces": [{"method": "BEEF-vdW", "program": "VASP 6.6.1", "values": {"volume": 11.83, "a": 5.216}, "minus_measured": {"volume": 0.12, "a": 0.017}, "volume_above_measured_percent": 1.0}, {"method": "optB86b-vdW", "program": "VASP 6.6.1", "values": {"volume": 11.67, "a": 5.193}, "minus_measured": {"volume": -0.04, "a": -0.006}, "volume_above_measured_percent": -0.4}, {"method": "PBE+D3", "program": "our DFT code", "values": {"volume": 11.4, "a": 5.152}, "minus_measured": {"volume": -0.31, "a": -0.047}, "volume_above_measured_percent": -2.7, "vCPU_hours": 0.06, "longest_run": "Our DFT code, PBE+D3 relaxation (3 atoms, 18×18×18 k-mesh, 5 steps): 10 s on 4 vCPUs (Intel Xeon)"}, {"method": "rev-vdW-DF2", "program": "VASP 6.6.1", "values": {"volume": 11.7, "a": 5.198}, "minus_measured": {"volume": -0.01, "a": -0.001}, "volume_above_measured_percent": -0.1}, {"method": "revPBE+D3", "program": "our DFT code", "values": {"volume": 11.26, "a": 5.132}, "minus_measured": {"volume": -0.45, "a": -0.067}, "volume_above_measured_percent": -3.8, "vCPU_hours": 0.059, "longest_run": "Our DFT code, revPBE+D3 relaxation (3 atoms, 18×18×18 k-mesh, 5 steps): 8 s on 4 vCPUs (AMD EPYC)"}, {"method": "rVV10", "program": "VASP 6.6.1", "values": {"volume": 11.88, "a": 5.224}, "minus_measured": {"volume": 0.17, "a": 0.025}, "volume_above_measured_percent": 1.4}, {"method": "vdW-DF-cx", "program": "VASP 6.6.1", "values": {"volume": 11.45, "a": 5.16}, "minus_measured": {"volume": -0.26, "a": -0.039}, "volume_above_measured_percent": -2.2}, {"method": "vdW-DF2", "program": "VASP 6.6.1", "values": {"volume": 12.31, "a": 5.287}, "minus_measured": {"volume": 0.6, "a": 0.088}, "volume_above_measured_percent": 5.1}, {"method": "vdW-DF3-opt2", "program": "VASP 6.6.1", "values": {"volume": 11.58, "a": 5.18}, "minus_measured": {"volume": -0.13, "a": -0.019}, "volume_above_measured_percent": -1.1}], "meta-GGAs": [{"method": "LAK", "program": "VASP 6.6.1", "values": {"volume": 12.08, "a": 5.254}, "minus_measured": {"volume": 0.37, "a": 0.055}, "volume_above_measured_percent": 3.2}, {"method": "MS2", "program": "VASP 6.6.1", "values": {"volume": 11.64, "a": 5.188}, "minus_measured": {"volume": -0.07, "a": -0.011}, "volume_above_measured_percent": -0.6}, {"method": "revTPSS", "program": "VASP 6.6.1", "values": {"volume": 11.65, "a": 5.189}, "minus_measured": {"volume": -0.06, "a": -0.01}, "volume_above_measured_percent": -0.6}, {"method": "r²SCAN", "program": "our DFT code", "values": {"volume": 11.73, "a": 5.201}, "minus_measured": {"volume": 0.02, "a": 0.002}, "volume_above_measured_percent": 0.1, "vCPU_hours": 0.12, "longest_run": "Our DFT code, r²SCAN relaxation (3 atoms, 18×18×18 k-mesh, spin-polarised, 4 steps): 13 s on 16 vCPUs (Intel Xeon)"}, {"method": "r²SCAN", "program": "VASP 6.6.1", "values": {"volume": 11.72, "a": 5.2}, "minus_measured": {"volume": 0.01, "a": 0.001}, "volume_above_measured_percent": 0.1}, {"method": "r²SCAN", "program": "ABINIT 10.8.3", "values": {"volume": 11.72, "a": 5.2}, "minus_measured": {"volume": 0.01, "a": 0.001}, "volume_above_measured_percent": 0.1}, {"method": "r²SCAN+D3", "program": "our DFT code", "values": {"volume": 11.56, "a": 5.177}, "minus_measured": {"volume": -0.15, "a": -0.022}, "volume_above_measured_percent": -1.3, "vCPU_hours": 0.074, "longest_run": "Our DFT code, r²SCAN+D3 relaxation (3 atoms, 18×18×18 k-mesh, 4 steps): 8 s on 4 vCPUs (Intel Xeon)"}, {"method": "r²SCAN+D4", "program": "our DFT code", "values": {"volume": 11.57, "a": 5.179}, "minus_measured": {"volume": -0.14, "a": -0.02}, "volume_above_measured_percent": -1.2, "vCPU_hours": 0.087, "longest_run": "Our DFT code, r²SCAN+D4 relaxation (3 atoms, 1,024 k-points, 5 steps): 9 s on 4 vCPUs (Intel Xeon)"}, {"method": "r²SCAN+rVV10", "program": "our DFT code", "values": {"volume": 11.64, "a": 5.188}, "minus_measured": {"volume": -0.07, "a": -0.011}, "volume_above_measured_percent": -0.6, "vCPU_hours": 0.092, "longest_run": "Our DFT code, r²SCAN+rVV10 relaxation (3 atoms, 1,024 k-points, 5 steps): 9 s on 4 vCPUs (Intel Xeon)"}, {"method": "SCAN", "program": "VASP 6.6.1", "values": {"volume": 11.69, "a": 5.196}, "minus_measured": {"volume": -0.02, "a": -0.003}, "volume_above_measured_percent": -0.2}], "hybrid functionals": [{"method": "B3LYP", "program": "our DFT code", "values": {"volume": 11.92, "a": 5.23}, "minus_measured": {"volume": 0.21, "a": 0.031}, "volume_above_measured_percent": 1.8, "vCPU_hours": 0.3, "longest_run": "Our DFT code, B3LYP relaxation (3 atoms, 9×9×9 k-mesh, 4 steps): 39 s on 16 vCPUs (AMD EPYC)"}, {"method": "HSE06", "program": "our DFT code", "values": {"volume": 11.65, "a": 5.19}, "minus_measured": {"volume": -0.06, "a": -0.009}, "volume_above_measured_percent": -0.5, "vCPU_hours": 0.22, "longest_run": "Our DFT code, HSE06 relaxation (3 atoms, 9×9×9 k-mesh, 4 steps): 20 s on 16 vCPUs (AMD EPYC)"}, {"method": "HSE06", "program": "VASP 6.6.1", "values": {"volume": 11.65, "a": 5.19}, "minus_measured": {"volume": -0.06, "a": -0.009}, "volume_above_measured_percent": -0.5}, {"method": "HSE06+D3", "program": "our DFT code", "values": {"volume": 11.18, "a": 5.12}, "minus_measured": {"volume": -0.53, "a": -0.079}, "volume_above_measured_percent": -4.5, "vCPU_hours": 0.21, "longest_run": "Our DFT code, HSE06+D3 relaxation (3 atoms, 9×9×9 k-mesh, 5 steps): 25 s on 16 vCPUs (AMD EPYC)"}, {"method": "HSEsol", "program": "our DFT code", "values": {"volume": 11.4, "a": 5.153}, "minus_measured": {"volume": -0.31, "a": -0.046}, "volume_above_measured_percent": -2.6, "vCPU_hours": 0.25, "longest_run": "Our DFT code, HSEsol relaxation (3 atoms, 9×9×9 k-mesh, 5 steps): 27 s on 16 vCPUs (AMD EPYC)"}, {"method": "PBE0", "program": "our DFT code", "values": {"volume": 11.65, "a": 5.19}, "minus_measured": {"volume": -0.06, "a": -0.009}, "volume_above_measured_percent": -0.5, "vCPU_hours": 0.31, "longest_run": "Our DFT code, PBE0 relaxation (3 atoms, 9×9×9 k-mesh, 4 steps): 41 s on 16 vCPUs (AMD EPYC)"}, {"method": "r²SCAN0", "program": "our DFT code", "values": {"volume": 11.66, "a": 5.192}, "minus_measured": {"volume": -0.05, "a": -0.007}, "volume_above_measured_percent": -0.4, "vCPU_hours": 0.26, "longest_run": "Our DFT code, r²SCAN0 relaxation (3 atoms, 9×9×9 k-mesh, 4 steps): 29 s on 16 vCPUs (AMD EPYC)"}, {"method": "r²SCANh", "program": "our DFT code", "values": {"volume": 11.7, "a": 5.197}, "minus_measured": {"volume": -0.01, "a": -0.002}, "volume_above_measured_percent": -0.1, "vCPU_hours": 0.21, "longest_run": "Our DFT code, r²SCANh relaxation (3 atoms, 9×9×9 k-mesh, 4 steps): 20 s on 16 vCPUs (AMD EPYC)"}]}, "without_a_value": [{"methods": ["AM05 in VASP"], "why": "Our set-up doesn't run it."}, {"methods": ["optB88-vdW in VASP"], "why": "Our set-up doesn't run it."}, {"methods": ["r²SCAN-L in VASP"], "why": "Our set-up doesn't run it."}, {"methods": ["OFR2 in VASP"], "why": "Our set-up doesn't run it."}]}